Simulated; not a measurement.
{"formula": "GaV4S8", "space_group": "F-43m", "property": "cell", "units": {"volume": "Å³ per atom", "a": "Å"}, "notes": ["The measured volume is a single paper's, mostly at room temperature, and other papers' can differ from it by 1 or 2%.", "A calculated cell leaves out zero-point and thermal expansion, unless its method names them.", "The starting structure is a measured one from the Crystallography Open Database, with 13 atoms in the primitive cell.", "The ground states with a U are in PBE+U (U = 2.4 eV on V).", "Each ground state has the lowest of a few collinear magnetic orders, which needn't be the real crystal's.", "A method without structure_from relaxed the crystal itself. Its time sums all of its runs on this crystal, with any search of magnetic orders. A method with structure_from starts from that ground state, whose runs its time leaves out, and so does one with relaxed_again_from, which then relaxes the crystal by its own method. Runs on elements and free atoms, which many crystals share, are mostly left out too. Machines differ, so like runs' times can differ severalfold. K-points are counted before symmetry."], "notes_on_several_methods": [{"methods": ["AM05", "BLYP", "PBE", "PBEsol in VASP 6.6.1", "revPBE", "RPBE", "BEEF-vdW", "optB86b-vdW", "optB88-vdW", "PBE+D3", "rev-vdW-DF2", "revPBE+D3", "rVV10", "vdW-DF-cx", "vdW-DF2", "vdW-DF3-opt2", "LAK", "MS2", "OFR2", "r²SCAN", "r²SCAN+D3", "r²SCAN+D4", "r²SCAN+rVV10", "SCAN"], "note": "The ground state's runs didn't search the filling of the open d or f shell, so a state of lower energy, perhaps with a gap, may have been missed."}], "measured": [{"quantity": "volume", "value": 17.34, "conditions": "at an unlisted temperature", "source": "Pocha et al., Chemistry of Materials 12, 2882, 2000; COD 4002263"}, {"quantity": "a", "value": 9.661, "conditions": "at an unlisted temperature", "source": "Pocha et al., Chemistry of Materials 12, 2882, 2000; COD 4002263"}], "calculated": {"the local density approximation": [{"method": "LDA", "program": "our DFT code", "values": {"volume": 16.07, "a": 9.419}, "minus_measured": {"volume": -1.27, "a": -0.242}, "volume_above_measured_percent": -7.3, "magnetic_order": "none", "vCPU_hours": 0.22, "longest_run": "Our DFT code, LDA single point (26 atoms, 108 k-points, spin-polarised, light settings): 22 s on 4 vCPUs (AMD EPYC)"}], "GGAs": [{"method": "AM05", "program": "VASP 6.6.1", "values": {"volume": 16.6, "a": 9.521}, "minus_measured": {"volume": -0.74, "a": -0.14}, "volume_above_measured_percent": -4.3, "magnetic_order": "ferromagnetic, undecided"}, {"method": "BLYP", "program": "our DFT code", "values": {"volume": 19.01, "a": 9.961}, "minus_measured": {"volume": 1.67, "a": 0.3}, "volume_above_measured_percent": 9.6, "magnetic_order": "ferromagnetic", "vCPU_hours": 1.1, "longest_run": "Our DFT code, BLYP single point (13 atoms, 8×8×8 k-mesh, spin-polarised): 35 s on 16 vCPUs (Intel Xeon)"}, {"method": "PBE", "program": "VASP 6.6.1", "values": {"volume": 17.54, "a": 9.698}, "minus_measured": {"volume": 0.2, "a": 0.037}, "volume_above_measured_percent": 1.1, "magnetic_order": "ferrimagnetic", "notes_on_the_results": {"notes": ["Its ground state is ferrimagnetic by opposed spins, unequal in size or number, on sites that are all alike in the starting structure."]}}, {"method": "PBE", "program": "our DFT code", "values": {"volume": 17.71, "a": 9.729}, "minus_measured": {"volume": 0.37, "a": 0.068}, "volume_above_measured_percent": 2.1, "magnetic_order": "ferromagnetic", "vCPU_hours": 1.1, "longest_run": "Our DFT code, PBE relaxation (13 atoms, 6×6×6 k-mesh, spin-polarised, 6 steps): 97 s on 16 vCPUs (Intel Xeon)"}, {"method": "PBEsol", "program": "our DFT code", "values": {"volume": 16.53, "a": 9.508}, "minus_measured": {"volume": -0.81, "a": -0.153}, "volume_above_measured_percent": -4.7, "magnetic_order": "none", "vCPU_hours": 1.6, "longest_run": "Our DFT code, PBEsol relaxation (26 atoms, 96 k-points, spin-polarised, 6 steps): 63 s on 16 vCPUs (Intel Xeon)"}, {"method": "PBEsol", "program": "VASP 6.6.1", "values": {"volume": 16.55, "a": 9.512}, "minus_measured": {"volume": -0.79, "a": -0.149}, "volume_above_measured_percent": -4.6, "magnetic_order": "ferromagnetic, undecided"}, {"method": "revPBE", "program": "our DFT code", "values": {"volume": 18.19, "a": 9.817}, "minus_measured": {"volume": 0.85, "a": 0.156}, "volume_above_measured_percent": 4.9, "magnetic_order": "ferromagnetic", "vCPU_hours": 0.71, "longest_run": "Our DFT code, revPBE relaxation (26 atoms, 96 k-points, spin-polarised, 5 steps): 41 s on 16 vCPUs (Intel Xeon)"}, {"method": "RPBE", "program": "our DFT code", "values": {"volume": 18.38, "a": 9.851}, "minus_measured": {"volume": 1.04, "a": 0.19}, "volume_above_measured_percent": 6.0, "magnetic_order": "ferromagnetic", "vCPU_hours": 0.92, "longest_run": "Our DFT code, RPBE single point (13 atoms, 5×5×5 k-mesh, spin-polarised, light settings): 38 s on 4 vCPUs (AMD EPYC)"}], "GGAs with dispersion forces": [{"method": "BEEF-vdW", "program": "VASP 6.6.1", "values": {"volume": 17.94, "a": 9.772}, "minus_measured": {"volume": 0.6, "a": 0.111}, "volume_above_measured_percent": 3.5, "magnetic_order": "ferromagnetic"}, {"method": "optB86b-vdW", "program": "VASP 6.6.1", "values": {"volume": 17.05, "a": 9.607}, "minus_measured": {"volume": -0.29, "a": -0.054}, "volume_above_measured_percent": -1.7, "magnetic_order": "ferrimagnetic, undecided", "notes_on_the_results": {"notes": ["Its ground state is ferrimagnetic by opposed spins, unequal in size or number, on sites that are all alike in the starting structure."]}}, {"method": "optB88-vdW", "program": "VASP 6.6.1", "values": {"volume": 17.66, "a": 9.719}, "minus_measured": {"volume": 0.32, "a": 0.058}, "volume_above_measured_percent": 1.8, "magnetic_order": "ferromagnetic"}, {"method": "PBE+D3", "program": "our DFT code", "values": {"volume": 16.66, "a": 9.533}, "minus_measured": {"volume": -0.68, "a": -0.128}, "volume_above_measured_percent": -3.9, "magnetic_order": "ferromagnetic", "vCPU_hours": 2.8, "longest_run": "Our DFT code, PBE+D3 single point (13 atoms, 6×6×6 k-mesh, spin-polarised, light settings): 68 s on 16 vCPUs (Intel Xeon)"}, {"method": "rev-vdW-DF2", "program": "VASP 6.6.1", "values": {"volume": 17.01, "a": 9.6}, "minus_measured": {"volume": -0.33, "a": -0.061}, "volume_above_measured_percent": -1.9, "magnetic_order": "ferromagnetic, undecided"}, {"method": "revPBE+D3", "program": "our DFT code", "values": {"volume": 16.28, "a": 9.46}, "minus_measured": {"volume": -1.06, "a": -0.201}, "volume_above_measured_percent": -6.1, "magnetic_order": "ferromagnetic", "vCPU_hours": 5.9, "longest_run": "Our DFT code, revPBE+D3 single point (26 atoms, 216 k-points, spin-polarised): 8.6 min on 16 vCPUs (AMD EPYC)"}, {"method": "rVV10", "program": "VASP 6.6.1", "values": {"volume": 17.68, "a": 9.724}, "minus_measured": {"volume": 0.34, "a": 0.063}, "volume_above_measured_percent": 2.0, "magnetic_order": "ferromagnetic, undecided"}, {"method": "vdW-DF-cx", "program": "VASP 6.6.1", "values": {"volume": 16.71, "a": 9.543}, "minus_measured": {"volume": -0.63, "a": -0.118}, "volume_above_measured_percent": -3.6, "magnetic_order": "ferromagnetic, undecided"}, {"method": "vdW-DF2", "program": "VASP 6.6.1", "values": {"volume": 19.27, "a": 10.007}, "minus_measured": {"volume": 1.93, "a": 0.346}, "volume_above_measured_percent": 11.1, "magnetic_order": "ferromagnetic"}, {"method": "vdW-DF3-opt2", "program": "VASP 6.6.1", "values": {"volume": 16.91, "a": 9.581}, "minus_measured": {"volume": -0.43, "a": -0.08}, "volume_above_measured_percent": -2.5, "magnetic_order": "ferromagnetic, undecided"}], "meta-GGAs": [{"method": "LAK", "program": "VASP 6.6.1", "values": {"volume": 18.28, "a": 9.832}, "minus_measured": {"volume": 0.94, "a": 0.171}, "volume_above_measured_percent": 5.4, "magnetic_order": "ferromagnetic, undecided"}, {"method": "MS2", "program": "VASP 6.6.1", "notes": ["In our tests on magnetic metals, MS2's runs in VASP on one structure settled in states up to 0.17 eV per atom apart."], "values": {"volume": 18.29, "a": 9.833}, "minus_measured": {"volume": 0.95, "a": 0.172}, "volume_above_measured_percent": 5.4, "magnetic_order": "ferromagnetic"}, {"method": "r²SCAN", "program": "our DFT code", "values": {"volume": 17.57, "a": 9.703}, "minus_measured": {"volume": 0.23, "a": 0.042}, "volume_above_measured_percent": 1.3, "magnetic_order": "ferromagnetic", "vCPU_hours": 0.99, "longest_run": "Our DFT code, r²SCAN relaxation (26 atoms, 96 k-points, spin-polarised, 11 steps): 70 s on 16 vCPUs (AMD EPYC)"}, {"method": "r²SCAN", "program": "VASP 6.6.1", "values": {"volume": 17.58, "a": 9.705}, "minus_measured": {"volume": 0.24, "a": 0.044}, "volume_above_measured_percent": 1.4, "magnetic_order": "ferromagnetic"}, {"method": "r²SCAN", "program": "ABINIT 10.8.3", "values": {"volume": 17.63, "a": 9.715}, "minus_measured": {"volume": 0.29, "a": 0.054}, "volume_above_measured_percent": 1.7, "magnetic_order": "ferromagnetic"}, {"method": "r²SCAN+D3", "program": "our DFT code", "values": {"volume": 17.2, "a": 9.634}, "minus_measured": {"volume": -0.14, "a": -0.027}, "volume_above_measured_percent": -0.8, "magnetic_order": "ferromagnetic", "vCPU_hours": 1.2, "longest_run": "Our DFT code, r²SCAN+D3 single point (26 atoms, 216 k-points, spin-polarised): 84 s on 16 vCPUs (Intel Xeon)"}, {"method": "r²SCAN+D4", "program": "our DFT code", "values": {"volume": 17.33, "a": 9.66}, "minus_measured": {"volume": -0.01, "a": -0.001}, "volume_above_measured_percent": 0.0, "magnetic_order": "ferromagnetic", "vCPU_hours": 0.95, "longest_run": "Our DFT code, r²SCAN+D4 single point (26 atoms, 216 k-points, spin-polarised): 54 s on 16 vCPUs (Intel Xeon)"}, {"method": "r²SCAN+rVV10", "program": "our DFT code", "values": {"volume": 17.32, "a": 9.658}, "minus_measured": {"volume": -0.02, "a": -0.003}, "volume_above_measured_percent": -0.1, "magnetic_order": "ferromagnetic", "vCPU_hours": 0.88, "longest_run": "Our DFT code, r²SCAN+rVV10 relaxation (26 atoms, 36 k-points, spin-polarised, 5 steps): 31 s on 16 vCPUs (Intel Xeon)"}, {"method": "SCAN", "program": "VASP 6.6.1", "values": {"volume": 17.46, "a": 9.682}, "minus_measured": {"volume": 0.12, "a": 0.021}, "volume_above_measured_percent": 0.7, "magnetic_order": "ferromagnetic"}], "functionals with a Hubbard U": [{"method": "PBE+U", "program": "our DFT code", "values": {"volume": 18.99}, "minus_measured": {"volume": 1.65}, "volume_above_measured_percent": 9.5, "magnetic_order": "ferromagnetic", "vCPU_hours": 4.0, "longest_run": "Our DFT code, PBE+U relaxation (13 atoms, 4×4×4 k-mesh, spin-polarised, 11 steps): 5.1 min on 16 vCPUs (Intel Xeon)"}], "hybrid functionals": [{"method": "B3LYP", "program": "our DFT code", "values": {"volume": 19.5, "a": 10.046}, "minus_measured": {"volume": 2.16, "a": 0.385}, "volume_above_measured_percent": 12.4, "magnetic_order": "ferromagnetic", "vCPU_hours": 61, "longest_run": "Our DFT code, B3LYP relaxation (26 atoms, 32 k-points, spin-polarised, 8 steps): 58 min on 32 vCPUs (AMD EPYC)"}, {"method": "HSE06", "program": "our DFT code", "values": {"volume": 18.37, "a": 9.848}, "minus_measured": {"volume": 1.03, "a": 0.187}, "volume_above_measured_percent": 5.9, "magnetic_order": "ferromagnetic", "vCPU_hours": 112, "longest_run": "Our DFT code, HSE06 relaxation (26 atoms, 32 k-points, spin-polarised, 14 steps): 2.6 h on 32 vCPUs (Intel Xeon)"}, {"method": "HSE06+D3", "program": "our DFT code", "values": {"volume": 17.28, "a": 9.65}, "minus_measured": {"volume": -0.06, "a": -0.011}, "volume_above_measured_percent": -0.3, "magnetic_order": "ferromagnetic", "vCPU_hours": 84, "longest_run": "Our DFT code, HSE06+D3 relaxation (26 atoms, 32 k-points, spin-polarised, 10 steps): 76 min on 32 vCPUs (AMD EPYC)"}, {"method": "HSEsol", "program": "our DFT code", "values": {"volume": 17.59, "a": 9.707}, "minus_measured": {"volume": 0.25, "a": 0.046}, "volume_above_measured_percent": 1.4, "magnetic_order": "ferromagnetic", "vCPU_hours": 110, "longest_run": "Our DFT code, HSEsol relaxation (26 atoms, 32 k-points, spin-polarised, 9 steps): 70 min on 32 vCPUs (AMD EPYC)"}, {"method": "PBE0", "program": "our DFT code", "values": {"volume": 18.55, "a": 9.881}, "minus_measured": {"volume": 1.21, "a": 0.22}, "volume_above_measured_percent": 7.0, "magnetic_order": "ferromagnetic", "vCPU_hours": 167, "longest_run": "Our DFT code, PBE0 relaxation (26 atoms, 32 k-points, spin-polarised, 15 steps): 4.3 h on 32 vCPUs (Intel Xeon)"}, {"method": "r²SCAN0", "program": "our DFT code", "values": {"volume": 18.74}, "minus_measured": {"volume": 1.4}, "volume_above_measured_percent": 8.0, "magnetic_order": "ferromagnetic, undecided", "vCPU_hours": 144, "longest_run": "Our DFT code, r²SCAN0 relaxation (26 atoms, 32 k-points, spin-polarised, 17 steps): 3.1 h on 32 vCPUs (AMD EPYC)", "notes_on_the_results": {"notes": ["Its relaxed structure has space group Pmn2_1."]}}, {"method": "r²SCANh", "program": "our DFT code", "values": {"volume": 18.25, "a": 9.827}, "minus_measured": {"volume": 0.91, "a": 0.166}, "volume_above_measured_percent": 5.2, "magnetic_order": "ferromagnetic", "vCPU_hours": 93, "longest_run": "Our DFT code, r²SCANh relaxation (26 atoms, 32 k-points, spin-polarised, 12 steps): 98 min on 32 vCPUs (Intel Xeon)"}]}, "without_a_value": [{"methods": ["revTPSS in VASP", "r²SCAN-L in VASP"], "why": "It gave no result. The electrons settled in another state when the bands were calculated."}, {"methods": ["AFQMC on the volume, on r²SCAN in our DFT code"], "why": "Our set-up doesn't run it: As it's set up here, AFQMC walks closed shells at one k-point, so it takes only an insulator without moments, and this crystal isn't one."}]}